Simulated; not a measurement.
{"formula": "BaI2", "space_group": "Pnma", "property": "cell", "units": {"volume": "Å³ per atom", "a": "Å", "b": "Å", "c": "Å"}, "notes": ["The measured volume is a single paper's, mostly at room temperature, and other papers' can differ from it by 1 or 2%.", "A calculated cell leaves out zero-point and thermal expansion, unless its method names them.", "The starting structure is a measured one from the Crystallography Open Database, with 12 atoms in the primitive cell.", "A method without structure_from relaxed the crystal itself. Its time sums all of its runs on this crystal, with any search of magnetic orders. A method with structure_from starts from that ground state, whose runs its time leaves out, and so does one with relaxed_again_from, which then relaxes the crystal by its own method. Runs on elements and free atoms, which many crystals share, are mostly left out too. Machines differ, so like runs' times can differ severalfold. K-points are counted before symmetry."], "measured": [{"quantity": "volume", "value": 42.18, "conditions": "at an unlisted temperature", "source": "Brackett et al., Journal of Physical Chemistry 67, 2132, 1963; COD 1527184"}, {"quantity": "a", "value": 8.922, "conditions": "at an unlisted temperature", "source": "Brackett et al., Journal of Physical Chemistry 67, 2132, 1963; COD 1527184"}, {"quantity": "b", "value": 5.304, "conditions": "at an unlisted temperature", "source": "Brackett et al., Journal of Physical Chemistry 67, 2132, 1963; COD 1527184"}, {"quantity": "c", "value": 10.695, "conditions": "at an unlisted temperature", "source": "Brackett et al., Journal of Physical Chemistry 67, 2132, 1963; COD 1527184"}], "calculated": {"learned potentials": [{"method": "MACE-MPA-0 (a learned potential that was trained on PBE), at its own relaxed structure and not DFT's", "program": "UPET 0.3.1; MACE 0.3.16; ASE 3.30", "calculation": "a look by learned potentials", "values": {"volume": 44.33}, "minus_measured": {"volume": 2.15}, "vCPU_hours": 0.33, "longest_run": "The learned potentials MACE-MPA-0, PET-MAD, PET-OMat and PET-OMATPES, relaxation in each (32 atoms): 46 s on 4 vCPUs (Intel Xeon)", "time_is_shared_with": ["PET-MAD", "PET-OMATPES", "PET-OMat"]}, {"method": "PET-MAD (a learned potential that was trained on r²SCAN), at its own relaxed structure and not DFT's", "program": "UPET 0.3.1; MACE 0.3.16; ASE 3.30", "calculation": "a look by learned potentials", "values": {"volume": 42.79}, "minus_measured": {"volume": 0.61}, "vCPU_hours": 0.33, "longest_run": "The learned potentials MACE-MPA-0, PET-MAD, PET-OMat and PET-OMATPES, relaxation in each (32 atoms): 46 s on 4 vCPUs (Intel Xeon)", "time_is_shared_with": ["PET-OMATPES", "PET-OMat", "MACE-MPA-0"]}, {"method": "PET-OMat (a learned potential that was trained on PBE), at its own relaxed structure and not DFT's", "program": "UPET 0.3.1; MACE 0.3.16; ASE 3.30", "calculation": "a look by learned potentials", "values": {"volume": 44.36}, "minus_measured": {"volume": 2.18}, "vCPU_hours": 0.33, "longest_run": "The learned potentials MACE-MPA-0, PET-MAD, PET-OMat and PET-OMATPES, relaxation in each (32 atoms): 46 s on 4 vCPUs (Intel Xeon)", "time_is_shared_with": ["PET-MAD", "PET-OMATPES", "MACE-MPA-0"]}, {"method": "PET-OMATPES (a learned potential that was trained on r²SCAN), at its own relaxed structure and not DFT's", "program": "UPET 0.3.1; MACE 0.3.16; ASE 3.30", "calculation": "a look by learned potentials", "values": {"volume": 43.15}, "minus_measured": {"volume": 0.97}, "vCPU_hours": 0.33, "longest_run": "The learned potentials MACE-MPA-0, PET-MAD, PET-OMat and PET-OMATPES, relaxation in each (32 atoms): 46 s on 4 vCPUs (Intel Xeon)", "time_is_shared_with": ["PET-MAD", "PET-OMat", "MACE-MPA-0"]}], "the local density approximation": [{"method": "LDA", "program": "our DFT code", "values": {"volume": 38.55, "a": 8.641, "b": 5.123, "c": 10.448}, "minus_measured": {"volume": -3.63, "a": -0.281, "b": -0.181, "c": -0.247}, "volume_above_measured_percent": -8.6, "vCPU_hours": 0.094, "longest_run": "Our DFT code, LDA relaxation (12 atoms, 24 k-points, 7 steps): 24 s on 4 vCPUs (AMD EPYC)"}], "GGAs": [{"method": "AM05", "program": "VASP 6.6.1", "values": {"volume": 42.12, "a": 8.856, "b": 5.341, "c": 10.687}, "minus_measured": {"volume": -0.06, "a": -0.066, "b": 0.037, "c": -0.008}, "volume_above_measured_percent": -0.1}, {"method": "BLYP", "program": "our DFT code", "values": {"volume": 49.58, "a": 9.131, "b": 5.682, "c": 11.467}, "minus_measured": {"volume": 7.4, "a": 0.209, "b": 0.378, "c": 0.772}, "volume_above_measured_percent": 17.6, "vCPU_hours": 0.12, "longest_run": "Our DFT code, BLYP relaxation (12 atoms, 24 k-points, 8 steps): 22 s on 4 vCPUs (AMD EPYC)"}, {"method": "PBE", "program": "VASP 6.6.1", "values": {"volume": 44.01, "a": 8.972, "b": 5.429, "c": 10.841}, "minus_measured": {"volume": 1.83, "a": 0.05, "b": 0.125, "c": 0.146}, "volume_above_measured_percent": 4.3}, {"method": "PBE", "program": "our DFT code", "values": {"volume": 43.99, "a": 8.969, "b": 5.43, "c": 10.84}, "minus_measured": {"volume": 1.81, "a": 0.047, "b": 0.126, "c": 0.145}, "volume_above_measured_percent": 4.3, "vCPU_hours": 0.093, "longest_run": "Our DFT code, PBE single point with band energies (12 atoms, 24 k-points, bands at 59 k-points): 20 s on 4 vCPUs (AMD EPYC)"}, {"method": "PBEsol", "program": "our DFT code", "values": {"volume": 40.33, "a": 8.759, "b": 5.227, "c": 10.57}, "minus_measured": {"volume": -1.85, "a": -0.163, "b": -0.077, "c": -0.125}, "volume_above_measured_percent": -4.4, "vCPU_hours": 0.083, "longest_run": "Our DFT code, PBEsol single point with band energies (12 atoms, 24 k-points, bands at 58 k-points): 18 s on 4 vCPUs (AMD EPYC)"}, {"method": "PBEsol", "program": "VASP 6.6.1", "values": {"volume": 40.37, "a": 8.764, "b": 5.227, "c": 10.574}, "minus_measured": {"volume": -1.81, "a": -0.158, "b": -0.077, "c": -0.121}, "volume_above_measured_percent": -4.3}, {"method": "revPBE", "program": "our DFT code", "values": {"volume": 47.88, "a": 9.072, "b": 5.622, "c": 11.265}, "minus_measured": {"volume": 5.7, "a": 0.15, "b": 0.318, "c": 0.57}, "volume_above_measured_percent": 13.5, "vCPU_hours": 0.13, "longest_run": "Our DFT code, revPBE relaxation (12 atoms, 24 k-points, 8 steps): 23 s on 4 vCPUs (AMD EPYC)"}, {"method": "RPBE", "program": "our DFT code", "caution": "Some of these results are doubtful; see the notes after them.", "values": {"volume": 49.52, "a": 9.094, "b": 5.678, "c": 11.508}, "minus_measured": {"volume": 7.34, "a": 0.172, "b": 0.374, "c": 0.813}, "volume_above_measured_percent": 17.4, "vCPU_hours": 0.12, "longest_run": "Our DFT code, RPBE single point with band energies (12 atoms, 16 k-points, bands at 42 k-points): 23 s on 4 vCPUs (AMD EPYC)", "notes_on_the_results": {"notes": ["Its relaxation moved far from the starting structure, so its bonding may differ from the real crystal's."]}}], "GGAs with dispersion forces": [{"method": "BEEF-vdW", "program": "VASP 6.6.1", "values": {"volume": 45.04, "a": 9.072, "b": 5.459, "c": 10.913}, "minus_measured": {"volume": 2.86, "a": 0.15, "b": 0.155, "c": 0.218}, "volume_above_measured_percent": 6.8}, {"method": "optB86b-vdW", "program": "VASP 6.6.1", "values": {"volume": 41.23, "a": 8.835, "b": 5.253, "c": 10.662}, "minus_measured": {"volume": -0.95, "a": -0.087, "b": -0.051, "c": -0.033}, "volume_above_measured_percent": -2.2}, {"method": "optB88-vdW", "program": "VASP 6.6.1", "values": {"volume": 42.02, "a": 8.894, "b": 5.289, "c": 10.719}, "minus_measured": {"volume": -0.16, "a": -0.028, "b": -0.015, "c": 0.024}, "volume_above_measured_percent": -0.4}, {"method": "PBE+D3", "program": "our DFT code", "values": {"volume": 41.19, "a": 8.812, "b": 5.273, "c": 10.637}, "minus_measured": {"volume": -0.99, "a": -0.11, "b": -0.031, "c": -0.058}, "volume_above_measured_percent": -2.3, "vCPU_hours": 0.087, "longest_run": "Our DFT code, PBE+D3 single point with band energies (12 atoms, 24 k-points, bands at 58 k-points): 21 s on 4 vCPUs (AMD EPYC)"}, {"method": "rev-vdW-DF2", "program": "VASP 6.6.1", "values": {"volume": 41.43, "a": 8.854, "b": 5.259, "c": 10.678}, "minus_measured": {"volume": -0.75, "a": -0.068, "b": -0.045, "c": -0.017}, "volume_above_measured_percent": -1.8}, {"method": "revPBE+D3", "program": "our DFT code", "values": {"volume": 41.22, "a": 8.807, "b": 5.28, "c": 10.637}, "minus_measured": {"volume": -0.96, "a": -0.115, "b": -0.024, "c": -0.058}, "volume_above_measured_percent": -2.3, "vCPU_hours": 0.087, "longest_run": "Our DFT code, revPBE+D3 single point with band energies (12 atoms, 24 k-points, bands at 58 k-points): 19 s on 4 vCPUs (AMD EPYC)"}, {"method": "rVV10", "program": "VASP 6.6.1", "values": {"volume": 42.57, "a": 8.93, "b": 5.31, "c": 10.774}, "minus_measured": {"volume": 0.39, "a": 0.008, "b": 0.006, "c": 0.079}, "volume_above_measured_percent": 0.9}, {"method": "vdW-DF-cx", "program": "VASP 6.6.1", "values": {"volume": 40.54, "a": 8.778, "b": 5.226, "c": 10.606}, "minus_measured": {"volume": -1.64, "a": -0.144, "b": -0.078, "c": -0.089}, "volume_above_measured_percent": -3.9}, {"method": "vdW-DF2", "program": "VASP 6.6.1", "values": {"volume": 46.35, "a": 9.181, "b": 5.492, "c": 11.03}, "minus_measured": {"volume": 4.17, "a": 0.259, "b": 0.188, "c": 0.335}, "volume_above_measured_percent": 9.9}, {"method": "vdW-DF3-opt2", "program": "VASP 6.6.1", "values": {"volume": 40.98, "a": 8.824, "b": 5.234, "c": 10.648}, "minus_measured": {"volume": -1.2, "a": -0.098, "b": -0.07, "c": -0.047}, "volume_above_measured_percent": -2.8}], "meta-GGAs": [{"method": "LAK", "program": "VASP 6.6.1", "values": {"volume": 44.86, "a": 9.082, "b": 5.438, "c": 10.9}, "minus_measured": {"volume": 2.68, "a": 0.16, "b": 0.134, "c": 0.205}, "volume_above_measured_percent": 6.4}, {"method": "MS2", "program": "VASP 6.6.1", "values": {"volume": 42.75, "a": 8.931, "b": 5.348, "c": 10.74}, "minus_measured": {"volume": 0.57, "a": 0.009, "b": 0.044, "c": 0.045}, "volume_above_measured_percent": 1.4}, {"method": "revTPSS", "program": "VASP 6.6.1", "values": {"volume": 42.41, "a": 8.916, "b": 5.32, "c": 10.729}, "minus_measured": {"volume": 0.23, "a": -0.006, "b": 0.016, "c": 0.034}, "volume_above_measured_percent": 0.6}, {"method": "r²SCAN", "program": "our DFT code", "values": {"volume": 43.21, "a": 8.976, "b": 5.36, "c": 10.778}, "minus_measured": {"volume": 1.03, "a": 0.054, "b": 0.056, "c": 0.083}, "volume_above_measured_percent": 2.5, "vCPU_hours": 0.25, "longest_run": "Our DFT code, r²SCAN single point with band energies (12 atoms, 24 k-points, bands at 59 k-points): 34 s on 16 vCPUs (Intel Xeon)"}, {"method": "r²SCAN", "program": "VASP 6.6.1", "values": {"volume": 43.23, "a": 8.978, "b": 5.362, "c": 10.778}, "minus_measured": {"volume": 1.05, "a": 0.056, "b": 0.058, "c": 0.083}, "volume_above_measured_percent": 2.5}, {"method": "r²SCAN", "program": "ABINIT 10.8.3", "values": {"volume": 43.56, "a": 8.995, "b": 5.377, "c": 10.807}, "minus_measured": {"volume": 1.38, "a": 0.073, "b": 0.073, "c": 0.112}, "volume_above_measured_percent": 3.3}, {"method": "r²SCAN+D3", "program": "our DFT code", "values": {"volume": 42.12, "a": 8.909, "b": 5.296, "c": 10.712}, "minus_measured": {"volume": -0.06, "a": -0.013, "b": -0.008, "c": 0.017}, "volume_above_measured_percent": -0.1, "vCPU_hours": 0.2, "longest_run": "Our DFT code, r²SCAN+D3 relaxation (12 atoms, 90 k-points, 2 steps): 21 s on 16 vCPUs (Intel Xeon)"}, {"method": "r²SCAN+D4", "program": "our DFT code", "values": {"volume": 42.45, "a": 8.928, "b": 5.318, "c": 10.73}, "minus_measured": {"volume": 0.27, "a": 0.006, "b": 0.014, "c": 0.035}, "volume_above_measured_percent": 0.7, "vCPU_hours": 0.12, "longest_run": "Our DFT code, r²SCAN+D4 relaxation (12 atoms, 24 k-points, 5 steps): 18 s on 4 vCPUs (AMD EPYC)"}, {"method": "r²SCAN+rVV10", "program": "our DFT code", "values": {"volume": 41.74, "a": 8.886, "b": 5.272, "c": 10.692}, "minus_measured": {"volume": -0.44, "a": -0.036, "b": -0.032, "c": -0.003}, "volume_above_measured_percent": -1.0, "vCPU_hours": 0.21, "longest_run": "Our DFT code, r²SCAN+rVV10 single point (12 atoms, 24 k-points, spin-polarised): 20 s on 4 vCPUs (AMD EPYC)"}, {"method": "r²SCAN-L", "program": "VASP 6.6.1", "values": {"volume": 42.72, "a": 8.939, "b": 5.34, "c": 10.738}, "minus_measured": {"volume": 0.54, "a": 0.017, "b": 0.036, "c": 0.043}, "volume_above_measured_percent": 1.3}, {"method": "SCAN", "program": "VASP 6.6.1", "values": {"volume": 42.82, "a": 8.952, "b": 5.342, "c": 10.745}, "minus_measured": {"volume": 0.64, "a": 0.03, "b": 0.038, "c": 0.05}, "volume_above_measured_percent": 1.5}], "hybrid functionals": [{"method": "B3LYP", "program": "our DFT code", "values": {"volume": 47.54, "a": 9.097, "b": 5.607, "c": 11.184}, "minus_measured": {"volume": 5.36, "a": 0.175, "b": 0.303, "c": 0.489}, "volume_above_measured_percent": 12.7, "vCPU_hours": 0.47, "longest_run": "Our DFT code, B3LYP relaxation (12 atoms, 8 k-points, 7 steps): 60 s on 16 vCPUs (AMD EPYC)"}, {"method": "HSE06", "program": "our DFT code", "values": {"volume": 43.45, "a": 8.931, "b": 5.413, "c": 10.785}, "minus_measured": {"volume": 1.27, "a": 0.009, "b": 0.109, "c": 0.09}, "volume_above_measured_percent": 3.0, "vCPU_hours": 0.45, "longest_run": "Our DFT code, HSE06 relaxation (12 atoms, 8 k-points, 5 steps): 30 s on 16 vCPUs (AMD EPYC)"}, {"method": "HSE06", "program": "VASP 6.6.1", "values": {"volume": 43.51, "a": 8.946, "b": 5.396, "c": 10.816}, "minus_measured": {"volume": 1.33, "a": 0.024, "b": 0.092, "c": 0.121}, "volume_above_measured_percent": 3.2}, {"method": "HSE06+D3", "program": "our DFT code", "values": {"volume": 39.93, "a": 8.716, "b": 5.21, "c": 10.551}, "minus_measured": {"volume": -2.25, "a": -0.206, "b": -0.094, "c": -0.144}, "volume_above_measured_percent": -5.3, "vCPU_hours": 0.44, "longest_run": "Our DFT code, HSE06+D3 relaxation (12 atoms, 8 k-points, 4 steps): 23 s on 16 vCPUs (AMD EPYC)"}, {"method": "HSEsol", "program": "our DFT code", "values": {"volume": 40.92, "a": 8.781, "b": 5.281, "c": 10.591}, "minus_measured": {"volume": -1.26, "a": -0.141, "b": -0.023, "c": -0.104}, "volume_above_measured_percent": -3.0, "vCPU_hours": 1.8, "longest_run": "Our DFT code, HSEsol relaxation (12 atoms, 8 k-points, 5 steps): 3.9 min on 16 vCPUs (AMD EPYC)"}, {"method": "PBE0", "program": "our DFT code", "values": {"volume": 43.3, "a": 8.927, "b": 5.403, "c": 10.773}, "minus_measured": {"volume": 1.12, "a": 0.005, "b": 0.099, "c": 0.078}, "volume_above_measured_percent": 2.7, "vCPU_hours": 0.44, "longest_run": "Our DFT code, PBE0 relaxation (12 atoms, 8 k-points, 5 steps): 37 s on 16 vCPUs (AMD EPYC)"}, {"method": "r²SCAN0", "program": "our DFT code", "values": {"volume": 42.93, "a": 8.949, "b": 5.355, "c": 10.751}, "minus_measured": {"volume": 0.75, "a": 0.027, "b": 0.051, "c": 0.056}, "volume_above_measured_percent": 1.8, "vCPU_hours": 0.65, "longest_run": "Our DFT code, r²SCAN0 relaxation (12 atoms, 8 k-points, 3 steps): 84 s on 16 vCPUs (Intel Xeon)"}, {"method": "r²SCANh", "program": "our DFT code", "values": {"volume": 43.13, "a": 8.963, "b": 5.361, "c": 10.77}, "minus_measured": {"volume": 0.95, "a": 0.041, "b": 0.057, "c": 0.075}, "volume_above_measured_percent": 2.3, "vCPU_hours": 0.35, "longest_run": "Our DFT code, r²SCAN relaxation (12 atoms, 24 k-points, 6 steps): 28 s on 4 vCPUs (AMD EPYC)"}]}, "without_a_value": [{"methods": ["OFR2 in VASP"], "why": "Our set-up doesn't run it."}]}